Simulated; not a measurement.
{"formula": "BaCO3", "space_group": "Pnma", "property": "cell", "units": {"volume": "Å³ per atom", "a": "Å", "b": "Å", "c": "Å"}, "notes": ["The measured volume is a single paper's, mostly at room temperature, and other papers' can differ from it by 1 or 2%.", "A calculated cell leaves out zero-point and thermal expansion, unless its method names them.", "The starting structure is a measured one from the Crystallography Open Database, with 20 atoms in the primitive cell.", "A method without structure_from relaxed the crystal itself. Its time sums all of its runs on this crystal, with any search of magnetic orders. A method with structure_from starts from that ground state, whose runs its time leaves out, and so does one with relaxed_again_from, which then relaxes the crystal by its own method. Runs on elements and free atoms, which many crystals share, are mostly left out too. Machines differ, so like runs' times can differ severalfold. K-points are counted before symmetry."], "measured": [{"quantity": "volume", "value": 15.22, "conditions": "at an unlisted temperature", "source": "Antao and Hassan, The Canadian Mineralogist, 2009; COD 9013804"}, {"quantity": "a", "value": 6.434, "conditions": "at an unlisted temperature", "source": "Antao and Hassan, The Canadian Mineralogist, 2009; COD 9013804"}, {"quantity": "b", "value": 5.315, "conditions": "at an unlisted temperature", "source": "Antao and Hassan, The Canadian Mineralogist, 2009; COD 9013804"}, {"quantity": "c", "value": 8.904, "conditions": "at an unlisted temperature", "source": "Antao and Hassan, The Canadian Mineralogist, 2009; COD 9013804"}], "calculated": {"learned potentials": [{"method": "MACE-MPA-0 (a learned potential that was trained on PBE), at its own relaxed structure and not DFT's", "program": "UPET 0.3.1; MACE 0.3.16; ASE 3.30", "calculation": "a look by learned potentials", "values": {"volume": 15.92}, "minus_measured": {"volume": 0.7}, "vCPU_hours": 0.58, "longest_run": "The learned potentials MACE-MPA-0, PET-MAD, PET-OMat and PET-OMATPES, relaxation in each (30 atoms): 2.0 min on 4 vCPUs (Intel Xeon)", "time_is_shared_with": ["PET-MAD", "PET-OMATPES", "PET-OMat"]}, {"method": "PET-MAD (a learned potential that was trained on r²SCAN), at its own relaxed structure and not DFT's", "program": "UPET 0.3.1; MACE 0.3.16; ASE 3.30", "calculation": "a look by learned potentials", "values": {"volume": 15.15}, "minus_measured": {"volume": -0.07}, "vCPU_hours": 0.58, "longest_run": "The learned potentials MACE-MPA-0, PET-MAD, PET-OMat and PET-OMATPES, relaxation in each (30 atoms): 2.0 min on 4 vCPUs (Intel Xeon)", "time_is_shared_with": ["PET-OMATPES", "PET-OMat", "MACE-MPA-0"]}, {"method": "PET-OMat (a learned potential that was trained on PBE), at its own relaxed structure and not DFT's", "program": "UPET 0.3.1; MACE 0.3.16; ASE 3.30", "calculation": "a look by learned potentials", "values": {"volume": 16.01}, "minus_measured": {"volume": 0.79}, "vCPU_hours": 0.58, "longest_run": "The learned potentials MACE-MPA-0, PET-MAD, PET-OMat and PET-OMATPES, relaxation in each (30 atoms): 2.0 min on 4 vCPUs (Intel Xeon)", "time_is_shared_with": ["PET-MAD", "PET-OMATPES", "MACE-MPA-0"]}, {"method": "PET-OMATPES (a learned potential that was trained on r²SCAN), at its own relaxed structure and not DFT's", "program": "UPET 0.3.1; MACE 0.3.16; ASE 3.30", "calculation": "a look by learned potentials", "values": {"volume": 15.23}, "minus_measured": {"volume": 0.01}, "vCPU_hours": 0.58, "longest_run": "The learned potentials MACE-MPA-0, PET-MAD, PET-OMat and PET-OMATPES, relaxation in each (30 atoms): 2.0 min on 4 vCPUs (Intel Xeon)", "time_is_shared_with": ["PET-MAD", "PET-OMat", "MACE-MPA-0"]}], "the local density approximation": [{"method": "LDA", "program": "our DFT code", "values": {"volume": 14.2, "a": 6.146, "b": 5.238, "c": 8.82}, "minus_measured": {"volume": -1.02, "a": -0.288, "b": -0.077, "c": -0.084}, "volume_above_measured_percent": -6.7, "vCPU_hours": 0.076, "longest_run": "Our DFT code, LDA single point (20 atoms, 144 k-points): 16 s on 4 vCPUs (AMD EPYC)"}], "GGAs": [{"method": "AM05", "program": "VASP 6.6.1", "values": {"volume": 15.28, "a": 6.476, "b": 5.305, "c": 8.894}, "minus_measured": {"volume": 0.06, "a": 0.042, "b": -0.01, "c": -0.01}, "volume_above_measured_percent": 0.4}, {"method": "BLYP", "program": "our DFT code", "values": {"volume": 16.41, "a": 6.705, "b": 5.408, "c": 9.052}, "minus_measured": {"volume": 1.19, "a": 0.271, "b": 0.093, "c": 0.148}, "volume_above_measured_percent": 7.8, "vCPU_hours": 0.14, "longest_run": "Our DFT code, BLYP single point with band energies (20 atoms, 36 k-points, bands at 60 k-points): 18 s on 16 vCPUs (Intel Xeon)"}, {"method": "PBE", "program": "VASP 6.6.1", "values": {"volume": 15.74, "a": 6.577, "b": 5.349, "c": 8.949}, "minus_measured": {"volume": 0.52, "a": 0.143, "b": 0.034, "c": 0.045}, "volume_above_measured_percent": 3.4}, {"method": "PBE", "program": "our DFT code", "values": {"volume": 15.76, "a": 6.578, "b": 5.351, "c": 8.956}, "minus_measured": {"volume": 0.54, "a": 0.144, "b": 0.036, "c": 0.052}, "volume_above_measured_percent": 3.5, "vCPU_hours": 0.081, "longest_run": "Our DFT code, PBE single point (20 atoms, 120 k-points): 15 s on 4 vCPUs (AMD EPYC)"}, {"method": "PBEsol", "program": "our DFT code", "values": {"volume": 14.91, "a": 6.363, "b": 5.286, "c": 8.865}, "minus_measured": {"volume": -0.31, "a": -0.071, "b": -0.029, "c": -0.039}, "volume_above_measured_percent": -2.1, "vCPU_hours": 0.071, "longest_run": "Our DFT code, PBEsol relaxation (20 atoms, 36 k-points, 7 steps): 14 s on 4 vCPUs (AMD EPYC)"}, {"method": "PBEsol", "program": "VASP 6.6.1", "values": {"volume": 14.93, "a": 6.37, "b": 5.287, "c": 8.865}, "minus_measured": {"volume": -0.29, "a": -0.064, "b": -0.028, "c": -0.039}, "volume_above_measured_percent": -2.0}, {"method": "revPBE", "program": "our DFT code", "values": {"volume": 16.43, "a": 6.748, "b": 5.4, "c": 9.02}, "minus_measured": {"volume": 1.21, "a": 0.314, "b": 0.085, "c": 0.116}, "volume_above_measured_percent": 7.9, "vCPU_hours": 0.09, "longest_run": "Our DFT code, revPBE relaxation (20 atoms, 36 k-points, 7 steps): 15 s on 4 vCPUs (AMD EPYC)"}, {"method": "RPBE", "program": "our DFT code", "values": {"volume": 16.64, "a": 6.796, "b": 5.417, "c": 9.042}, "minus_measured": {"volume": 1.42, "a": 0.362, "b": 0.102, "c": 0.138}, "volume_above_measured_percent": 9.3, "vCPU_hours": 0.088, "longest_run": "Our DFT code, RPBE single point (20 atoms, 120 k-points): 16 s on 4 vCPUs (AMD EPYC)"}], "GGAs with dispersion forces": [{"method": "BEEF-vdW", "program": "VASP 6.6.1", "values": {"volume": 16.05, "a": 6.636, "b": 5.388, "c": 8.978}, "minus_measured": {"volume": 0.83, "a": 0.202, "b": 0.073, "c": 0.074}, "volume_above_measured_percent": 5.4}, {"method": "optB86b-vdW", "program": "VASP 6.6.1", "values": {"volume": 15.02, "a": 6.318, "b": 5.337, "c": 8.912}, "minus_measured": {"volume": -0.2, "a": -0.116, "b": 0.022, "c": 0.008}, "volume_above_measured_percent": -1.3}, {"method": "optB88-vdW", "program": "VASP 6.6.1", "values": {"volume": 15.16, "a": 6.344, "b": 5.35, "c": 8.932}, "minus_measured": {"volume": -0.06, "a": -0.09, "b": 0.035, "c": 0.028}, "volume_above_measured_percent": -0.4}, {"method": "PBE+D3", "program": "our DFT code", "values": {"volume": 15.31, "a": 6.433, "b": 5.334, "c": 8.922}, "minus_measured": {"volume": 0.09, "a": -0.001, "b": 0.019, "c": 0.018}, "volume_above_measured_percent": 0.6, "vCPU_hours": 0.086, "longest_run": "Our DFT code, PBE+D3 single point (20 atoms, 120 k-points): 14 s on 4 vCPUs (AMD EPYC)"}, {"method": "rev-vdW-DF2", "program": "VASP 6.6.1", "values": {"volume": 15.12, "a": 6.35, "b": 5.338, "c": 8.923}, "minus_measured": {"volume": -0.1, "a": -0.084, "b": 0.023, "c": 0.019}, "volume_above_measured_percent": -0.7}, {"method": "revPBE+D3", "program": "our DFT code", "values": {"volume": 15.52, "a": 6.449, "b": 5.368, "c": 8.965}, "minus_measured": {"volume": 0.3, "a": 0.015, "b": 0.053, "c": 0.061}, "volume_above_measured_percent": 1.9, "vCPU_hours": 0.12, "longest_run": "Our DFT code, revPBE+D3 relaxation (20 atoms, 36 k-points, 7 steps): 23 s on 4 vCPUs (Intel Xeon)"}, {"method": "rVV10", "program": "VASP 6.6.1", "values": {"volume": 15.34, "a": 6.377, "b": 5.361, "c": 8.97}, "minus_measured": {"volume": 0.12, "a": -0.057, "b": 0.046, "c": 0.066}, "volume_above_measured_percent": 0.7}, {"method": "vdW-DF-cx", "program": "VASP 6.6.1", "values": {"volume": 14.93, "a": 6.307, "b": 5.324, "c": 8.894}, "minus_measured": {"volume": -0.29, "a": -0.127, "b": 0.009, "c": -0.01}, "volume_above_measured_percent": -1.9}, {"method": "vdW-DF2", "program": "VASP 6.6.1", "values": {"volume": 16.18, "a": 6.562, "b": 5.432, "c": 9.077}, "minus_measured": {"volume": 0.96, "a": 0.128, "b": 0.117, "c": 0.173}, "volume_above_measured_percent": 6.3}, {"method": "vdW-DF3-opt2", "program": "VASP 6.6.1", "values": {"volume": 14.99, "a": 6.309, "b": 5.329, "c": 8.913}, "minus_measured": {"volume": -0.23, "a": -0.125, "b": 0.014, "c": 0.009}, "volume_above_measured_percent": -1.6}], "meta-GGAs": [{"method": "LAK", "program": "VASP 6.6.1", "values": {"volume": 15.51, "a": 6.45, "b": 5.358, "c": 8.977}, "minus_measured": {"volume": 0.29, "a": 0.016, "b": 0.043, "c": 0.073}, "volume_above_measured_percent": 1.9}, {"method": "MS2", "program": "VASP 6.6.1", "values": {"volume": 15.28, "a": 6.433, "b": 5.316, "c": 8.936}, "minus_measured": {"volume": 0.06, "a": -0.001, "b": 0.001, "c": 0.032}, "volume_above_measured_percent": 0.4}, {"method": "revTPSS", "program": "VASP 6.6.1", "values": {"volume": 15.42, "a": 6.483, "b": 5.324, "c": 8.935}, "minus_measured": {"volume": 0.2, "a": 0.049, "b": 0.009, "c": 0.031}, "volume_above_measured_percent": 1.3}, {"method": "r²SCAN", "program": "our DFT code", "values": {"volume": 15.26, "a": 6.396, "b": 5.332, "c": 8.948}, "minus_measured": {"volume": 0.04, "a": -0.038, "b": 0.017, "c": 0.044}, "volume_above_measured_percent": 0.2, "vCPU_hours": 0.12, "longest_run": "Our DFT code, r²SCAN single point (20 atoms, 120 k-points): 17 s on 4 vCPUs (AMD EPYC)"}, {"method": "r²SCAN", "program": "VASP 6.6.1", "values": {"volume": 15.27, "a": 6.406, "b": 5.331, "c": 8.943}, "minus_measured": {"volume": 0.05, "a": -0.028, "b": 0.016, "c": 0.039}, "volume_above_measured_percent": 0.3}, {"method": "r²SCAN", "program": "ABINIT 10.8.3", "values": {"volume": 15.49, "a": 6.45, "b": 5.346, "c": 8.981}, "minus_measured": {"volume": 0.27, "a": 0.016, "b": 0.031, "c": 0.077}, "volume_above_measured_percent": 1.7}, {"method": "r²SCAN+D3", "program": "our DFT code", "values": {"volume": 15.05, "a": 6.335, "b": 5.323, "c": 8.925}, "minus_measured": {"volume": -0.17, "a": -0.099, "b": 0.008, "c": 0.021}, "volume_above_measured_percent": -1.1, "vCPU_hours": 0.13, "longest_run": "Our DFT code, r²SCAN+D3 single point (20 atoms, 120 k-points): 17 s on 4 vCPUs (AMD EPYC)"}, {"method": "r²SCAN+D4", "program": "our DFT code", "values": {"volume": 15.09, "a": 6.349, "b": 5.323, "c": 8.931}, "minus_measured": {"volume": -0.13, "a": -0.085, "b": 0.008, "c": 0.027}, "volume_above_measured_percent": -0.9, "vCPU_hours": 0.1, "longest_run": "Our DFT code, r²SCAN+D4 single point (20 atoms, 120 k-points): 17 s on 4 vCPUs (AMD EPYC)"}, {"method": "r²SCAN+rVV10", "program": "our DFT code", "values": {"volume": 14.91, "a": 6.274, "b": 5.322, "c": 8.931}, "minus_measured": {"volume": -0.31, "a": -0.16, "b": 0.007, "c": 0.027}, "volume_above_measured_percent": -2.1, "vCPU_hours": 0.099, "longest_run": "Our DFT code, r²SCAN+rVV10 relaxation (20 atoms, 36 k-points, 7 steps): 30 s on 4 vCPUs (Intel Xeon Platinum 8488C)"}, {"method": "SCAN", "program": "VASP 6.6.1", "values": {"volume": 15.13, "a": 6.35, "b": 5.32, "c": 8.956}, "minus_measured": {"volume": -0.09, "a": -0.084, "b": 0.005, "c": 0.052}, "volume_above_measured_percent": -0.6}], "hybrid functionals": [{"method": "B3LYP", "program": "our DFT code", "values": {"volume": 15.96, "a": 6.626, "b": 5.361, "c": 8.985}, "minus_measured": {"volume": 0.74, "a": 0.192, "b": 0.046, "c": 0.081}, "volume_above_measured_percent": 4.8, "vCPU_hours": 0.39, "longest_run": "Our DFT code, B3LYP relaxation (20 atoms, 12 k-points, 7 steps): 37 s on 16 vCPUs (Intel Xeon)"}, {"method": "HSE06", "program": "our DFT code", "values": {"volume": 15.43, "a": 6.51, "b": 5.315, "c": 8.921}, "minus_measured": {"volume": 0.21, "a": 0.076, "b": 0.0, "c": 0.017}, "volume_above_measured_percent": 1.4, "vCPU_hours": 0.29, "longest_run": "Our DFT code, HSE06 relaxation (20 atoms, 12 k-points, 5 steps): 20 s on 16 vCPUs (AMD EPYC)"}, {"method": "HSE06", "program": "VASP 6.6.1", "values": {"volume": 15.44, "a": 6.535, "b": 5.312, "c": 8.895}, "minus_measured": {"volume": 0.22, "a": 0.101, "b": -0.003, "c": -0.009}, "volume_above_measured_percent": 1.4}, {"method": "HSE06+D3", "program": "our DFT code", "values": {"volume": 14.85, "a": 6.332, "b": 5.293, "c": 8.865}, "minus_measured": {"volume": -0.37, "a": -0.102, "b": -0.022, "c": -0.039}, "volume_above_measured_percent": -2.4, "vCPU_hours": 0.28, "longest_run": "Our DFT code, r²SCAN+rVV10 relaxation (20 atoms, 36 k-points, 7 steps): 30 s on 4 vCPUs (Intel Xeon Platinum 8488C)"}, {"method": "HSEsol", "program": "our DFT code", "values": {"volume": 14.81, "a": 6.357, "b": 5.268, "c": 8.847}, "minus_measured": {"volume": -0.41, "a": -0.077, "b": -0.047, "c": -0.057}, "volume_above_measured_percent": -2.7, "vCPU_hours": 1.1, "longest_run": "Our DFT code, HSEsol relaxation (20 atoms, 12 k-points, 6 steps): 3.0 min on 16 vCPUs (AMD EPYC)"}, {"method": "PBE0", "program": "our DFT code", "values": {"volume": 15.41, "a": 6.502, "b": 5.314, "c": 8.921}, "minus_measured": {"volume": 0.19, "a": 0.068, "b": -0.001, "c": 0.017}, "volume_above_measured_percent": 1.2, "vCPU_hours": 0.5, "longest_run": "Our DFT code, PBE0 relaxation (20 atoms, 12 k-points, 5 steps): 56 s on 16 vCPUs (Intel Xeon)"}, {"method": "r²SCAN0", "program": "our DFT code", "values": {"volume": 15.12, "a": 6.398, "b": 5.306, "c": 8.905}, "minus_measured": {"volume": -0.1, "a": -0.036, "b": -0.009, "c": 0.001}, "volume_above_measured_percent": -0.7, "vCPU_hours": 0.39, "longest_run": "Our DFT code, r²SCAN0 single point (20 atoms, 24 k-points): 29 s on 16 vCPUs (Intel Xeon)"}, {"method": "r²SCANh", "program": "our DFT code", "values": {"volume": 15.21, "a": 6.404, "b": 5.321, "c": 8.927}, "minus_measured": {"volume": -0.01, "a": -0.03, "b": 0.006, "c": 0.023}, "volume_above_measured_percent": -0.1, "vCPU_hours": 0.29, "longest_run": "Our DFT code, r²SCANh relaxation (20 atoms, 12 k-points, 5 steps): 25 s on 16 vCPUs (AMD EPYC)"}]}, "without_a_value": [{"methods": ["r²SCAN-L in VASP"], "why": "Our set-up doesn't run it."}, {"methods": ["OFR2 in VASP"], "why": "Our set-up doesn't run it."}]}